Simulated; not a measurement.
{"formula": "CoF2", "space_group": "P4_2/mnm", "property": "heat capacity and entropy", "units": {"heat capacity": "J/(K·mol of atoms)", "standard entropy": "J/(K·mol of atoms)"}, "notes": ["A measured heat capacity is at constant pressure, and so tends to lie above one at constant volume. It also includes any share of the spins and of the conduction electrons.", "A measured entropy includes any share of the spins and of the conduction electrons, and what expansion adds, which a value at a fixed volume leaves out.", "The starting structure is a measured one from the Crystallography Open Database, with 6 atoms in the primitive cell.", "The ground states with a U are in r²SCAN+U (U = 2.3 eV on Co).", "Each ground state has the lowest of a few collinear magnetic orders, which needn't be the real crystal's.", "A method without structure_from relaxed the crystal itself. Its time sums all of its runs on this crystal, with any search of magnetic orders. A method with structure_from starts from that ground state, whose runs its time leaves out, and so does one with relaxed_again_from, which then relaxes the crystal by its own method. Runs on elements and free atoms, which many crystals share, are mostly left out too. Machines differ, so like runs' times can differ severalfold. K-points are counted before symmetry."], "measured": [{"quantity": "heat capacity", "value": 22.93, "conditions": "at 298 K, from a thermochemical table", "source": "quoted by the CRC Handbook of Chemistry and Physics, 2000"}, {"quantity": "standard entropy", "value": 27.33, "conditions": "at 298 K, from a thermochemical table", "source": "quoted by the CRC Handbook of Chemistry and Physics, 2000"}], "calculated": {"learned potentials": [{"method": "PET-OMat, quasi-harmonic to first order, at constant pressure, on a structure that the potential relaxed and DFT didn't, at 300 K", "program": "the learned potential PET-OMat", "relaxed_again_from": "r²SCAN+U", "calculation": "quasi-harmonic phonons in a learned potential", "values": {"heat capacity": 22.0}, "minus_measured": {"heat capacity": -0.9}, "vCPU_hours": 0.098, "longest_run": "The learned potential PET-OMat, relaxation, and quasi-harmonic phonons in supercells (6-atom unit cell): 79 s on 4 vCPUs (AMD EPYC)"}], "GGAs": [{"method": "PBEsol, quasi-harmonic to first order, at constant pressure, with the electrons' part, if any, at 300 K, on the crystal relaxed again in that", "program": "The DFT code; the learned potential PET-OMat", "relaxed_again_from": "r²SCAN+U", "calculation": "quasi-harmonic phonons", "magnetic_order_of_its_ground_state": "antiferromagnetic", "notes": ["Learned potentials only chose its wavevectors and screened its stability."], "values": {"heat capacity": 23.1}, "minus_measured": {"heat capacity": 0.2}, "vCPU_hours": 51, "longest_run": "PBEsol single point, with its SCF unconverged (36 atoms, 96 k-points, spin-polarised): 12 min on 16 vCPUs (Intel Xeon)"}], "functionals with a Hubbard U": [{"method": "r²SCAN+U, quasi-harmonic to first order, at constant pressure, with the electrons' part, if any, at 300 K", "program": "The DFT code; the learned potential PET-OMat", "structure_from": "r²SCAN+U", "calculation": "quasi-harmonic phonons", "magnetic_order_of_its_ground_state": "antiferromagnetic", "notes": ["Learned potentials only chose its wavevectors and screened its stability."], "values": {"heat capacity": 21.5}, "minus_measured": {"heat capacity": -1.4}, "vCPU_hours": 18, "longest_run": "r²SCAN+U single point (36 atoms, 30 k-points, spin-polarised): 5.2 min on 16 vCPUs (Intel Xeon)"}]}, "without_a_value": [{"methods": ["quasi-harmonic phonons in a learned potential (potential: PET-MAD)"], "why": "Our set-up doesn't run it: PET-MAD learned from calculations without spin."}, {"methods": ["quasi-harmonic phonons in a learned potential (potential: PET-OMAD)"], "why": "Our set-up doesn't run it: PET-OMAD learned from calculations without spin."}]}